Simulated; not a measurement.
{"formula": "YNi2B2C", "space_group": "I4/mmm", "property": "magnetic order and moments", "units": {}, "notes": ["The starting structure is a calculated one from the Materials Project, with 6 atoms in the primitive cell.", "Each ground state has the lowest of a few collinear magnetic orders, which needn't be the real crystal's.", "A method without structure_from relaxed the crystal itself. Its time sums all of its runs on this crystal, with any search of magnetic orders. A method with structure_from starts from that ground state, whose runs its time leaves out, and so does one with relaxed_again_from, which then relaxes the crystal by its own method. Runs on elements and free atoms, which many crystals share, are mostly left out too. Machines differ, so like runs' times can differ severalfold. K-points are counted before symmetry."], "measured": [{"quantity": "magnetic order", "value": "none", "conditions": "in the normal state, by NMR and magnetic susceptibility, on single crystals", "source": "Suh et al., Physical Review B, 1996"}], "calculated": {"the local density approximation": [{"method": "LDA, among collinear orders", "program": "our DFT code", "values": {"magnetic order": "none"}, "vCPU_hours": 0.058, "longest_run": "Our DFT code, LDA relaxation (6 atoms, 800 k-points, 7 steps): 26 s on 4 vCPUs (Intel Xeon)"}], "GGAs": [{"method": "BLYP, among collinear orders", "program": "our DFT code", "values": {"magnetic order": "none"}, "vCPU_hours": 0.11, "longest_run": "Our DFT code, BLYP relaxation (6 atoms, 576 k-points, 7 steps): 12 s on 4 vCPUs (AMD EPYC)"}, {"method": "PBE, among collinear orders", "program": "our DFT code", "values": {"magnetic order": "none"}, "vCPU_hours": 0.097, "longest_run": "Our DFT code, PBE single point (12 atoms, 256 k-points, spin-polarised, light settings): 17 s on 4 vCPUs (Intel Xeon)"}, {"method": "PBEsol, among collinear orders", "program": "our DFT code", "values": {"magnetic order": "none"}, "vCPU_hours": 0.12, "longest_run": "Our DFT code, PBEsol relaxation (6 atoms, 576 k-points, 7 steps): 22 s on 4 vCPUs (Intel Xeon)"}, {"method": "revPBE, among collinear orders", "program": "our DFT code", "values": {"magnetic order": "none"}, "vCPU_hours": 0.1, "longest_run": "Our DFT code, revPBE relaxation (6 atoms, 576 k-points, 7 steps): 11 s on 4 vCPUs (AMD EPYC)"}, {"method": "RPBE, among collinear orders", "program": "our DFT code", "values": {"magnetic order": "none"}, "vCPU_hours": 0.098, "longest_run": "Our DFT code, RPBE relaxation (6 atoms, 576 k-points, 7 steps): 11 s on 4 vCPUs (AMD EPYC)"}], "GGAs with dispersion forces": [{"method": "BEEF-vdW, among collinear orders", "program": "VASP 6.6.1", "values": {"magnetic order": "none"}}, {"method": "optB86b-vdW, among collinear orders", "program": "VASP 6.6.1", "values": {"magnetic order": "none"}}, {"method": "PBE+D3, among collinear orders", "program": "our DFT code", "values": {"magnetic order": "none"}, "vCPU_hours": 0.11, "longest_run": "Our DFT code, PBE+D3 relaxation (6 atoms, 576 k-points, 7 steps): 22 s on 4 vCPUs (Intel Xeon)"}, {"method": "rev-vdW-DF2, among collinear orders", "program": "VASP 6.6.1", "values": {"magnetic order": "none"}}, {"method": "revPBE+D3, among collinear orders", "program": "our DFT code", "values": {"magnetic order": "none"}, "vCPU_hours": 0.097, "longest_run": "Our DFT code, revPBE+D3 single point (6 atoms, 512 k-points, spin-polarised, light settings): 10 s on 4 vCPUs (Intel Xeon)"}, {"method": "rVV10, among collinear orders", "program": "VASP 6.6.1", "values": {"magnetic order": "none"}}, {"method": "vdW-DF-cx, among collinear orders", "program": "VASP 6.6.1", "values": {"magnetic order": "none"}}, {"method": "vdW-DF2, among collinear orders", "program": "VASP 6.6.1", "values": {"magnetic order": "none"}}, {"method": "vdW-DF3-opt2, among collinear orders", "program": "VASP 6.6.1", "values": {"magnetic order": "none"}}], "meta-GGAs": [{"method": "LAK, among collinear orders", "program": "VASP 6.6.1", "qualified_as": {"magnetic order": "undecided"}, "values": {"magnetic order": "ferromagnetic"}}, {"method": "MS2, among collinear orders", "program": "VASP 6.6.1", "values": {"magnetic order": "none"}}, {"method": "revTPSS, among collinear orders", "program": "VASP 6.6.1", "values": {"magnetic order": "none"}}, {"method": "r²SCAN+D3, among collinear orders", "program": "our DFT code", "values": {"magnetic order": "none"}, "vCPU_hours": 0.28, "longest_run": "Our DFT code, r²SCAN+D3 single point (6 atoms, 512 k-points, spin-polarised, light settings): 40 s on 4 vCPUs (Intel Xeon)"}, {"method": "r²SCAN+D4, among collinear orders", "program": "our DFT code", "values": {"magnetic order": "none"}, "vCPU_hours": 0.23, "longest_run": "Our DFT code, r²SCAN+D4 single point (6 atoms, 512 k-points, spin-polarised, light settings): 35 s on 4 vCPUs (Intel Xeon)"}, {"method": "r²SCAN+rVV10, among collinear orders", "program": "our DFT code", "values": {"magnetic order": "none"}, "vCPU_hours": 0.36, "longest_run": "Our DFT code, r²SCAN+rVV10 single point (6 atoms, 147 k-points, spin-polarised): 27 s on 4 vCPUs (Intel Xeon)"}, {"method": "r²SCAN, among collinear orders", "program": "our DFT code", "values": {"magnetic order": "none"}, "vCPU_hours": 0.3, "longest_run": "Our DFT code, r²SCAN single point (6 atoms, 512 k-points, spin-polarised, light settings): 57 s on 4 vCPUs (AMD EPYC)"}, {"method": "r²SCAN, among collinear orders", "program": "VASP 6.6.1", "values": {"magnetic order": "none"}}], "hybrid functionals": [{"method": "B3LYP, among a few collinear orders from r²SCAN's search", "program": "our DFT code", "values": {"magnetic order": "none"}, "vCPU_hours": 1.2, "longest_run": "Our DFT code, B3LYP relaxation (6 atoms, 243 k-points, 5 steps): 72 s on 16 vCPUs (AMD EPYC)"}, {"method": "HSE06+D3, among a few collinear orders from r²SCAN's search", "program": "our DFT code", "values": {"magnetic order": "none"}, "vCPU_hours": 1.3, "longest_run": "Our DFT code, HSE06+D3 relaxation (6 atoms, 243 k-points, 6 steps): 88 s on 16 vCPUs (AMD EPYC)"}, {"method": "HSE06, among a few collinear orders from r²SCAN's search", "program": "our DFT code", "values": {"magnetic order": "none"}, "vCPU_hours": 1.4, "longest_run": "Our DFT code, HSE06 relaxation (6 atoms, 243 k-points, 6 steps): 97 s on 16 vCPUs (AMD EPYC)"}, {"method": "HSEsol, among a few collinear orders from r²SCAN's search", "program": "our DFT code", "values": {"magnetic order": "none"}, "vCPU_hours": 1.4, "longest_run": "Our DFT code, HSEsol relaxation (6 atoms, 243 k-points, 6 steps): 2.0 min on 16 vCPUs (Intel Xeon)"}, {"method": "PBE0, among a few collinear orders from r²SCAN's search", "program": "our DFT code", "values": {"magnetic order": "none"}, "vCPU_hours": 1.4, "longest_run": "Our DFT code, PBE0 relaxation (6 atoms, 243 k-points, 6 steps): 99 s on 16 vCPUs (AMD EPYC)"}, {"method": "r²SCAN0, among a few collinear orders from r²SCAN's search", "program": "our DFT code", "values": {"magnetic order": "none"}, "vCPU_hours": 3.6, "longest_run": "Our DFT code, r²SCAN0 relaxation (6 atoms, 243 k-points, spin-polarised, 6 steps): 3.5 min on 16 vCPUs (AMD EPYC)"}, {"method": "r²SCANh, among a few collinear orders from r²SCAN's search", "program": "our DFT code", "qualified_as": {"magnetic order": "with moments that are too faint to trust"}, "values": {"magnetic order": "ferromagnetic"}, "vCPU_hours": 2.3, "longest_run": "Our DFT code, r²SCANh relaxation (6 atoms, 243 k-points, spin-polarised, 7 steps): 4.2 min on 16 vCPUs (AMD EPYC)"}]}, "without_a_value": [{"methods": ["AM05 in VASP"], "why": "Our set-up doesn't run it."}, {"methods": ["optB88-vdW in VASP"], "why": "Our set-up doesn't run it."}, {"methods": ["PBE+U in our DFT code"], "why": "Our set-up doesn't run it: PBE+U's Hubbard U and elements' energies were fitted to oxides, and don't hold in an alloy."}, {"methods": ["SCAN in VASP"], "why": "Our set-up doesn't run it."}, {"methods": ["OFR2 in VASP"], "why": "Our set-up doesn't run it."}]}